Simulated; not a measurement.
{"formula": "Ca4PrO(BO3)3", "space_group": "Cm", "property": "cell", "units": {"volume": "Å³ per atom", "a": "Å", "b": "Å", "c": "Å", "β": "degrees"}, "notes": ["The measured volume is a single paper's, mostly at room temperature, and other papers' can differ from it by 1 or 2%.", "A calculated cell leaves out zero-point and thermal expansion, unless its method names them.", "The starting structure is a measured one from the Crystallography Open Database, with 18 atoms in the primitive cell.", "Our PAW files hold the 4f electrons of Pr in the core, as those of a trivalent ion, so its 4f moments and levels are left out unless a method treats that shell by name.", "The measured cell has been carried to the calculated one's setting, which needn't be its paper's.", "A method without structure_from relaxed the crystal itself. Its time sums all of its runs on this crystal, with any search of magnetic orders. A method with structure_from starts from that ground state, whose runs its time leaves out, and so does one with relaxed_again_from, which then relaxes the crystal by its own method. Runs on elements and free atoms, which many crystals share, are mostly left out too. Machines differ, so like runs' times can differ severalfold. K-points are counted before symmetry."], "measured": [{"quantity": "volume", "value": 13.05, "conditions": "at an unlisted temperature", "source": "Yu et al., CrystEngComm, 2013; COD 7209847"}, {"quantity": "a", "value": 8.177, "conditions": "at an unlisted temperature", "source": "Yu et al., CrystEngComm, 2013; COD 7209847"}, {"quantity": "b", "value": 16.157, "conditions": "at an unlisted temperature", "source": "Yu et al., CrystEngComm, 2013; COD 7209847"}, {"quantity": "c", "value": 3.629, "conditions": "at an unlisted temperature", "source": "Yu et al., CrystEngComm, 2013; COD 7209847"}, {"quantity": "β", "value": 101.4, "conditions": "at an unlisted temperature", "source": "Yu et al., CrystEngComm, 2013; COD 7209847"}], "calculated": {"the local density approximation": [{"method": "LDA", "program": "dft", "values": {"volume": 12.21, "a": 8.02, "b": 15.725, "c": 3.554, "β": 101.26}, "minus_measured": {"volume": -0.84, "a": -0.157, "b": -0.432, "c": -0.075, "β": -0.14}, "volume_above_measured_percent": -6.5, "vCPU_hours": 0.24, "longest_run": "LDA relaxation (18 atoms, 48 k-points, 8 steps): 77 s on 4 vCPUs (Intel Xeon)"}], "GGAs": [{"method": "BLYP", "program": "dft", "values": {"volume": 13.5, "a": 8.271, "b": 16.33, "c": 3.669, "β": 101.38}, "minus_measured": {"volume": 0.45, "a": 0.094, "b": 0.173, "c": 0.04, "β": -0.02}, "volume_above_measured_percent": 3.4, "vCPU_hours": 0.27, "longest_run": "BLYP relaxation (18 atoms, 48 k-points, 9 steps): 98 s on 4 vCPUs (Intel Xeon)"}, {"method": "PBE", "program": "dft", "values": {"volume": 13.15, "a": 8.204, "b": 16.16, "c": 3.643, "β": 101.4}, "minus_measured": {"volume": 0.1, "a": 0.027, "b": 0.003, "c": 0.014, "β": 0.0}, "volume_above_measured_percent": 0.8, "vCPU_hours": 0.25, "longest_run": "PBE relaxation (18 atoms, 48 k-points, 7 steps): 75 s on 4 vCPUs (Intel Xeon)"}, {"method": "PBEsol", "program": "dft", "values": {"volume": 12.66, "a": 8.11, "b": 15.932, "c": 3.599, "β": 101.34}, "minus_measured": {"volume": -0.39, "a": -0.067, "b": -0.225, "c": -0.03, "β": -0.06}, "volume_above_measured_percent": -3.0, "vCPU_hours": 0.23, "longest_run": "PBEsol relaxation (18 atoms, 48 k-points, 9 steps): 56 s on 4 vCPUs (AMD EPYC)"}, {"method": "revPBE", "program": "dft", "values": {"volume": 13.52, "a": 8.276, "b": 16.316, "c": 3.678, "β": 101.51}, "minus_measured": {"volume": 0.47, "a": 0.099, "b": 0.159, "c": 0.049, "β": 0.11}, "volume_above_measured_percent": 3.5, "vCPU_hours": 0.19, "longest_run": "revPBE relaxation (18 atoms, 48 k-points, 9 steps): 65 s on 4 vCPUs (AMD EPYC)"}, {"method": "RPBE", "program": "dft", "values": {"volume": 13.64, "a": 8.3, "b": 16.369, "c": 3.689, "β": 101.56}, "minus_measured": {"volume": 0.59, "a": 0.123, "b": 0.212, "c": 0.06, "β": 0.16}, "volume_above_measured_percent": 4.5, "vCPU_hours": 0.22, "longest_run": "RPBE relaxation (18 atoms, 48 k-points, 9 steps): 65 s on 4 vCPUs (AMD EPYC)"}], "GGAs with dispersion forces": [{"method": "PBE+D3", "program": "dft", "values": {"volume": 12.84, "a": 8.141, "b": 16.025, "c": 3.614, "β": 101.32}, "minus_measured": {"volume": -0.21, "a": -0.036, "b": -0.132, "c": -0.015, "β": -0.08}, "volume_above_measured_percent": -1.6, "vCPU_hours": 0.26, "longest_run": "PBE+D3 relaxation (18 atoms, 48 k-points, 8 steps): 1.9 min on 4 vCPUs (Intel Xeon)"}, {"method": "revPBE+D3", "program": "dft", "values": {"volume": 12.89, "a": 8.151, "b": 16.056, "c": 3.615, "β": 101.24}, "minus_measured": {"volume": -0.16, "a": -0.026, "b": -0.101, "c": -0.014, "β": -0.16}, "volume_above_measured_percent": -1.3, "vCPU_hours": 0.27, "longest_run": "revPBE+D3 relaxation (18 atoms, 48 k-points, 9 steps): 2.2 min on 4 vCPUs (Intel Xeon)"}], "meta-GGAs": [{"method": "r²SCAN", "program": "dft", "values": {"volume": 12.83, "a": 8.139, "b": 16.001, "c": 3.617, "β": 101.4}, "minus_measured": {"volume": -0.22, "a": -0.038, "b": -0.156, "c": -0.012, "β": 0.0}, "volume_above_measured_percent": -1.8, "vCPU_hours": 0.24, "longest_run": "r²SCAN single point (18 atoms, 48 k-points, spin-polarised): 22 s on 4 vCPUs (AMD EPYC)"}, {"method": "r²SCAN+D3", "program": "dft", "values": {"volume": 12.69, "a": 8.113, "b": 15.943, "c": 3.603, "β": 101.37}, "minus_measured": {"volume": -0.36, "a": -0.064, "b": -0.214, "c": -0.026, "β": -0.03}, "volume_above_measured_percent": -2.8, "vCPU_hours": 0.24, "longest_run": "r²SCAN+D3 single point (18 atoms, 48 k-points, spin-polarised): 45 s on 4 vCPUs (Intel Xeon)"}, {"method": "r²SCAN+D4", "program": "dft", "values": {"volume": 12.73, "a": 8.118, "b": 15.957, "c": 3.608, "β": 101.38}, "minus_measured": {"volume": -0.32, "a": -0.059, "b": -0.2, "c": -0.021, "β": -0.02}, "volume_above_measured_percent": -2.5, "vCPU_hours": 0.24, "longest_run": "r²SCAN+D4 single point (18 atoms, 48 k-points, spin-polarised): 22 s on 4 vCPUs (AMD EPYC)"}, {"method": "r²SCAN+rVV10", "program": "dft", "values": {"volume": 12.69, "a": 8.112, "b": 15.944, "c": 3.604, "β": 101.37}, "minus_measured": {"volume": -0.36, "a": -0.065, "b": -0.213, "c": -0.025, "β": -0.03}, "volume_above_measured_percent": -2.8, "vCPU_hours": 0.37, "longest_run": "r²SCAN+rVV10 relaxation (18 atoms, 48 k-points, 6 steps): 19 s on 16 vCPUs (AMD EPYC)"}], "hybrid functionals": [{"method": "B3LYP", "program": "dft", "values": {"volume": 13.17, "a": 8.206, "b": 16.187, "c": 3.642, "β": 101.41}, "minus_measured": {"volume": 0.12, "a": 0.029, "b": 0.03, "c": 0.013, "β": 0.01}, "volume_above_measured_percent": 0.9, "vCPU_hours": 1.4, "longest_run": "B3LYP relaxation (18 atoms, 15 k-points, 8 steps): 3.6 min on 16 vCPUs (AMD EPYC)"}, {"method": "HSE06", "program": "dft", "values": {"volume": 12.88, "a": 8.149, "b": 16.039, "c": 3.621, "β": 101.47}, "minus_measured": {"volume": -0.17, "a": -0.028, "b": -0.118, "c": -0.008, "β": 0.07}, "volume_above_measured_percent": -1.3, "vCPU_hours": 1.2, "longest_run": "HSE06 relaxation (18 atoms, 15 k-points, 8 steps): 2.8 min on 16 vCPUs (AMD EPYC)"}, {"method": "HSE06+D3", "program": "dft", "values": {"volume": 12.52, "a": 8.077, "b": 15.883, "c": 3.585, "β": 101.36}, "minus_measured": {"volume": -0.53, "a": -0.1, "b": -0.274, "c": -0.044, "β": -0.04}, "volume_above_measured_percent": -4.1, "vCPU_hours": 1.4, "longest_run": "HSE06+D3 relaxation (18 atoms, 15 k-points, 7 steps): 2.3 min on 16 vCPUs (AMD EPYC)"}, {"method": "HSEsol", "program": "dft", "values": {"volume": 12.54, "a": 8.084, "b": 15.878, "c": 3.587, "β": 101.4}, "minus_measured": {"volume": -0.51, "a": -0.093, "b": -0.279, "c": -0.042, "β": 0.0}, "volume_above_measured_percent": -4.0, "vCPU_hours": 1.5, "longest_run": "HSEsol relaxation (18 atoms, 15 k-points, 7 steps): 2.4 min on 16 vCPUs (AMD EPYC)"}, {"method": "PBE0", "program": "dft", "values": {"volume": 12.87, "a": 8.147, "b": 16.034, "c": 3.62, "β": 101.46}, "minus_measured": {"volume": -0.18, "a": -0.03, "b": -0.123, "c": -0.009, "β": 0.06}, "volume_above_measured_percent": -1.4, "vCPU_hours": 1.5, "longest_run": "PBE0 relaxation (18 atoms, 15 k-points, 8 steps): 3.2 min on 16 vCPUs (AMD EPYC)"}, {"method": "r²SCAN0", "program": "dft", "values": {"volume": 12.7, "a": 8.111, "b": 15.949, "c": 3.605, "β": 101.44}, "minus_measured": {"volume": -0.35, "a": -0.066, "b": -0.208, "c": -0.024, "β": 0.04}, "volume_above_measured_percent": -2.7, "vCPU_hours": 2.2, "longest_run": "r²SCAN0 relaxation (18 atoms, 15 k-points, 7 steps): 6.2 min on 16 vCPUs (Intel Xeon)"}, {"method": "r²SCANh", "program": "dft", "values": {"volume": 12.78, "a": 8.127, "b": 15.98, "c": 3.613, "β": 101.44}, "minus_measured": {"volume": -0.27, "a": -0.05, "b": -0.177, "c": -0.016, "β": 0.04}, "volume_above_measured_percent": -2.1, "vCPU_hours": 1.1, "longest_run": "r²SCANh relaxation (18 atoms, 15 k-points, 5 steps): 2.2 min on 16 vCPUs (AMD EPYC)"}]}}